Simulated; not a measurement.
{"formula": "NbIr", "space_group": "P4/mmm", "property": "cell", "units": {"volume": "Å³ per atom", "a": "Å", "c": "Å"}, "notes": ["The measured volume is a single paper's, mostly at room temperature, and other papers' can differ from it by 1 or 2%.", "A calculated cell leaves out zero-point and thermal expansion, unless its method names them.", "The starting structure is a measured one from the Crystallography Open Database, with 2 atoms in the primitive cell.", "A method without structure_from relaxed the crystal itself. Its time sums all of its runs on this crystal, with any search of magnetic orders. A method with structure_from starts from that ground state, whose runs its time leaves out, and so does one with relaxed_again_from, which then relaxes the crystal by its own method. Runs on elements and free atoms, which many crystals share, are mostly left out too. Machines differ, so like runs' times can differ severalfold. K-points are counted before symmetry."], "measured": [{"quantity": "volume", "value": 15.67, "conditions": "at an unlisted temperature", "source": "Giessen and Grant, Acta Crystallographica, 1964; COD 2310164"}, {"quantity": "a", "value": 2.848, "conditions": "at an unlisted temperature", "source": "Giessen and Grant, Acta Crystallographica, 1964; COD 2310164"}, {"quantity": "c", "value": 3.863, "conditions": "at an unlisted temperature", "source": "Giessen and Grant, Acta Crystallographica, 1964; COD 2310164"}], "calculated": {"the local density approximation": [{"method": "LDA", "program": "our DFT code", "values": {"volume": 15.29, "a": 2.824, "c": 3.836}, "minus_measured": {"volume": -0.38, "a": -0.024, "c": -0.027}, "volume_above_measured_percent": -2.4, "vCPU_hours": 0.077, "longest_run": "Our DFT code, LDA relaxation (2 atoms, 6,936 k-points, 4 steps): 10 s on 4 vCPUs (Intel Xeon)"}], "GGAs": [{"method": "AM05", "program": "VASP 6.6.1", "values": {"volume": 15.46, "a": 2.835, "c": 3.85}, "minus_measured": {"volume": -0.21, "a": -0.013, "c": -0.013}, "volume_above_measured_percent": -1.3}, {"method": "BLYP", "program": "our DFT code", "values": {"volume": 16.76, "a": 2.916, "c": 3.942}, "minus_measured": {"volume": 1.09, "a": 0.068, "c": 0.079}, "volume_above_measured_percent": 7.0, "vCPU_hours": 0.077, "longest_run": "Our DFT code, BLYP relaxation (2 atoms, 6,144 k-points, 4 steps): 10 s on 4 vCPUs (Intel Xeon)"}, {"method": "PBE", "program": "our DFT code", "values": {"volume": 16.06, "a": 2.872, "c": 3.893}, "minus_measured": {"volume": 0.39, "a": 0.024, "c": 0.03}, "volume_above_measured_percent": 2.5, "vCPU_hours": 0.067, "longest_run": "Our DFT code, PBE relaxation (2 atoms, 6,144 k-points, 4 steps): 9 s on 4 vCPUs (Intel Xeon)"}, {"method": "PBEsol", "program": "our DFT code", "values": {"volume": 15.56, "a": 2.84, "c": 3.857}, "minus_measured": {"volume": -0.11, "a": -0.008, "c": -0.006}, "volume_above_measured_percent": -0.7, "vCPU_hours": 0.089, "longest_run": "Our DFT code, PBEsol relaxation (2 atoms, 6,760 k-points, 4 steps): 16 s on 4 vCPUs (Intel Xeon)"}, {"method": "revPBE", "program": "our DFT code", "values": {"volume": 16.21, "a": 2.882, "c": 3.903}, "minus_measured": {"volume": 0.54, "a": 0.034, "c": 0.04}, "volume_above_measured_percent": 3.5, "vCPU_hours": 0.097, "longest_run": "Our DFT code, revPBE relaxation (2 atoms, 6,144 k-points, 4 steps): 15 s on 4 vCPUs (Intel Xeon)"}, {"method": "RPBE", "program": "our DFT code", "values": {"volume": 16.28, "a": 2.886, "c": 3.907}, "minus_measured": {"volume": 0.61, "a": 0.038, "c": 0.044}, "volume_above_measured_percent": 3.9, "vCPU_hours": 0.086, "longest_run": "Our DFT code, RPBE single point (4 atoms, 864 k-points, spin-polarised, light settings): 12 s on 4 vCPUs (Intel Xeon)"}], "GGAs with dispersion forces": [{"method": "BEEF-vdW", "program": "VASP 6.6.1", "values": {"volume": 16.16, "a": 2.879, "c": 3.899}, "minus_measured": {"volume": 0.49, "a": 0.031, "c": 0.036}, "volume_above_measured_percent": 3.1}, {"method": "optB86b-vdW", "program": "VASP 6.6.1", "values": {"volume": 15.81, "a": 2.857, "c": 3.875}, "minus_measured": {"volume": 0.14, "a": 0.009, "c": 0.012}, "volume_above_measured_percent": 0.9}, {"method": "optB88-vdW", "program": "VASP 6.6.1", "values": {"volume": 16.08, "a": 2.874, "c": 3.894}, "minus_measured": {"volume": 0.41, "a": 0.026, "c": 0.031}, "volume_above_measured_percent": 2.6}, {"method": "PBE+D3", "program": "our DFT code", "values": {"volume": 15.59, "a": 2.842, "c": 3.86}, "minus_measured": {"volume": -0.08, "a": -0.006, "c": -0.003}, "volume_above_measured_percent": -0.5, "vCPU_hours": 0.087, "longest_run": "Our DFT code, PBE+D3 relaxation (2 atoms, 6,760 k-points, 4 steps): 10 s on 4 vCPUs (Intel Xeon)"}, {"method": "rev-vdW-DF2", "program": "VASP 6.6.1", "values": {"volume": 15.84, "a": 2.859, "c": 3.876}, "minus_measured": {"volume": 0.17, "a": 0.011, "c": 0.013}, "volume_above_measured_percent": 1.1}, {"method": "revPBE+D3", "program": "our DFT code", "values": {"volume": 15.34, "a": 2.826, "c": 3.841}, "minus_measured": {"volume": -0.33, "a": -0.022, "c": -0.022}, "volume_above_measured_percent": -2.1, "vCPU_hours": 0.073, "longest_run": "Our DFT code, revPBE+D3 relaxation (2 atoms, 2,592 k-points, 6 steps): 8 s on 4 vCPUs (Intel Xeon)"}, {"method": "rVV10", "program": "VASP 6.6.1", "values": {"volume": 16.51, "a": 2.902, "c": 3.919}, "minus_measured": {"volume": 0.84, "a": 0.054, "c": 0.056}, "volume_above_measured_percent": 5.4}, {"method": "vdW-DF-cx", "program": "VASP 6.6.1", "values": {"volume": 15.63, "a": 2.845, "c": 3.862}, "minus_measured": {"volume": -0.04, "a": -0.003, "c": -0.001}, "volume_above_measured_percent": -0.2}, {"method": "vdW-DF2", "program": "VASP 6.6.1", "values": {"volume": 17.24, "a": 2.944, "c": 3.979}, "minus_measured": {"volume": 1.57, "a": 0.096, "c": 0.116}, "volume_above_measured_percent": 10.1}, {"method": "vdW-DF3-opt2", "program": "VASP 6.6.1", "values": {"volume": 15.8, "a": 2.856, "c": 3.874}, "minus_measured": {"volume": 0.13, "a": 0.008, "c": 0.011}, "volume_above_measured_percent": 0.8}], "meta-GGAs": [{"method": "LAK", "program": "VASP 6.6.1", "values": {"volume": 16.33, "a": 2.899, "c": 3.885}, "minus_measured": {"volume": 0.66, "a": 0.051, "c": 0.022}, "volume_above_measured_percent": 4.2}, {"method": "MS2", "program": "VASP 6.6.1", "values": {"volume": 15.6, "a": 2.844, "c": 3.857}, "minus_measured": {"volume": -0.07, "a": -0.004, "c": -0.006}, "volume_above_measured_percent": -0.4}, {"method": "OFR2", "program": "VASP 6.6.1", "values": {"volume": 15.68, "a": 2.852, "c": 3.856}, "minus_measured": {"volume": 0.01, "a": 0.004, "c": -0.007}, "volume_above_measured_percent": 0.1}, {"method": "revTPSS", "program": "VASP 6.6.1", "values": {"volume": 15.61, "a": 2.844, "c": 3.861}, "minus_measured": {"volume": -0.06, "a": -0.004, "c": -0.002}, "volume_above_measured_percent": -0.4}, {"method": "r²SCAN", "program": "our DFT code", "values": {"volume": 15.84, "a": 2.861, "c": 3.869}, "minus_measured": {"volume": 0.17, "a": 0.013, "c": 0.006}, "volume_above_measured_percent": 1.1, "vCPU_hours": 0.17, "longest_run": "Our DFT code, r²SCAN relaxation (2 atoms, 6,760 k-points, 5 steps): 23 s on 4 vCPUs (Intel Xeon)"}, {"method": "r²SCAN", "program": "VASP 6.6.1", "values": {"volume": 15.84, "a": 2.861, "c": 3.87}, "minus_measured": {"volume": 0.17, "a": 0.013, "c": 0.007}, "volume_above_measured_percent": 1.1}, {"method": "r²SCAN+D3", "program": "our DFT code", "values": {"volume": 15.63, "a": 2.848, "c": 3.855}, "minus_measured": {"volume": -0.04, "a": 0.0, "c": -0.008}, "volume_above_measured_percent": -0.2, "vCPU_hours": 0.13, "longest_run": "Our DFT code, r²SCAN+D3 relaxation (2 atoms, 6,760 k-points, 5 steps): 23 s on 4 vCPUs (Intel Xeon)"}, {"method": "r²SCAN+D4", "program": "our DFT code", "values": {"volume": 15.73, "a": 2.855, "c": 3.858}, "minus_measured": {"volume": 0.06, "a": 0.007, "c": -0.005}, "volume_above_measured_percent": 0.4, "vCPU_hours": 0.14, "longest_run": "Our DFT code, r²SCAN+D4 relaxation (2 atoms, 6,760 k-points, 5 steps): 15 s on 4 vCPUs (Intel Xeon)"}, {"method": "r²SCAN+rVV10", "program": "our DFT code", "values": {"volume": 15.71, "a": 2.853, "c": 3.86}, "minus_measured": {"volume": 0.04, "a": 0.005, "c": -0.003}, "volume_above_measured_percent": 0.3, "vCPU_hours": 0.18, "longest_run": "Our DFT code, r²SCAN+rVV10 single point (4 atoms, 864 k-points, spin-polarised, light settings): 16 s on 4 vCPUs (Intel Xeon)"}, {"method": "SCAN", "program": "VASP 6.6.1", "values": {"volume": 15.6, "a": 2.848, "c": 3.847}, "minus_measured": {"volume": -0.07, "a": 0.0, "c": -0.016}, "volume_above_measured_percent": -0.4}], "hybrid functionals": [{"method": "B3LYP", "program": "our DFT code", "values": {"volume": 16.25, "a": 2.885, "c": 3.906}, "minus_measured": {"volume": 0.58, "a": 0.037, "c": 0.043}, "volume_above_measured_percent": 3.8, "vCPU_hours": 2.0, "longest_run": "Our DFT code, B3LYP relaxation (2 atoms, 1,372 k-points, 5 steps): 2.2 min on 16 vCPUs (AMD EPYC)"}, {"method": "HSE06", "program": "our DFT code", "values": {"volume": 15.63, "a": 2.846, "c": 3.859}, "minus_measured": {"volume": -0.04, "a": -0.002, "c": -0.004}, "volume_above_measured_percent": -0.3, "vCPU_hours": 1.8, "longest_run": "Our DFT code, HSE06 relaxation (2 atoms, 1,372 k-points, 5 steps): 2.6 min on 16 vCPUs (Intel Xeon)"}, {"method": "HSE06+D3", "program": "our DFT code", "values": {"volume": 15.05, "a": 2.809, "c": 3.815}, "minus_measured": {"volume": -0.62, "a": -0.039, "c": -0.048}, "volume_above_measured_percent": -4.0, "vCPU_hours": 1.6, "longest_run": "Our DFT code, HSE06+D3 relaxation (2 atoms, 1,372 k-points, 6 steps): 1.9 min on 16 vCPUs (AMD EPYC)"}, {"method": "HSEsol", "program": "our DFT code", "values": {"volume": 15.34, "a": 2.828, "c": 3.837}, "minus_measured": {"volume": -0.33, "a": -0.02, "c": -0.026}, "volume_above_measured_percent": -2.1, "vCPU_hours": 2.0, "longest_run": "Our DFT code, HSEsol relaxation (2 atoms, 1,372 k-points, 5 steps): 2.7 min on 16 vCPUs (Intel Xeon)"}, {"method": "PBE0", "program": "our DFT code", "values": {"volume": 15.64, "a": 2.847, "c": 3.86}, "minus_measured": {"volume": -0.03, "a": -0.001, "c": -0.003}, "volume_above_measured_percent": -0.2, "vCPU_hours": 8.3, "longest_run": "Our DFT code, PBE0 single point (2 atoms, 1,372 k-points, spin-polarised): 16 min on 16 vCPUs (Intel Xeon)"}, {"method": "r²SCAN0", "program": "our DFT code", "values": {"volume": 15.55, "a": 2.843, "c": 3.846}, "minus_measured": {"volume": -0.12, "a": -0.005, "c": -0.017}, "volume_above_measured_percent": -0.7, "vCPU_hours": 2.3, "longest_run": "Our DFT code, r²SCAN0 relaxation (2 atoms, 1,372 k-points, 5 steps): 2.6 min on 16 vCPUs (AMD EPYC)"}, {"method": "r²SCANh", "program": "our DFT code", "values": {"volume": 15.71, "a": 2.852, "c": 3.865}, "minus_measured": {"volume": 0.04, "a": 0.004, "c": 0.002}, "volume_above_measured_percent": 0.3, "vCPU_hours": 1.7, "longest_run": "Our DFT code, r²SCANh relaxation (2 atoms, 1,372 k-points, 6 steps): 3.1 min on 16 vCPUs (AMD EPYC)"}]}, "without_a_value": [{"methods": ["AFQMC on the volume, on r²SCAN in our DFT code"], "why": "Our set-up doesn't run it: As it's set up here, AFQMC walks closed shells at one k-point, so it takes only an insulator without moments, and this crystal isn't one."}]}